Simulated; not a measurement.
{"formula": "Na2SO4", "space_group": "Fddd", "property": "formation and cohesive energy", "units": {"formation energy": "eV per atom", "cohesive energy": "eV per atom"}, "notes": ["A measured enthalpy of formation is usually for about 298 K, and from the elements in their standard states. It includes zero-point motion and the heat that the compound and its elements take up from 0 K, which a calculated formation energy leaves out.", "The measured volume is a single paper's, mostly at room temperature, and other papers' can differ from it by 1 or 2%.", "The starting structure is a measured one from the Crystallography Open Database, with 14 atoms in the primitive cell.", "A method without structure_from relaxed the crystal itself. Its time sums all of its runs on this crystal, with any search of magnetic orders. A method with structure_from starts from that ground state, whose runs its time leaves out, and so does one with relaxed_again_from, which then relaxes the crystal by its own method. Runs on elements and free atoms, which many crystals share, are mostly left out too. Machines differ, so like runs' times can differ severalfold. K-points are counted before symmetry."], "measured": [{"quantity": "enthalpy of formation", "value": -2.055, "conditions": "taken here to be of the form with space group Fddd", "source": "quoted by Armstrong et al., Proceedings of the National Academy of Sciences of the United States of America, 2011"}, {"quantity": "cohesive energy", "value": 4.26, "conditions": "as an enthalpy, which we made from the first enthalpy of formation above and the elements' measured enthalpies of atomisation at 298 K", "source": "for the elements, Cox et al., CODATA Key Values for Thermodynamics, 1989", "remark": "Vibrations, and the free atoms' spin–orbit coupling, usually put such a value below the cohesive energy that is calculated without them, most of all with light or with heavy elements."}], "calculated": {"the local density approximation": [{"method": "LDA", "program": "dft", "notes": ["Its PAW files were made for PBE, and in tests two programs' LDA formation energies typically differed by 0.01 eV per atom, and by 0.02 in oxides."], "values": {"formation energy": -2.101}, "minus_measured": {"formation energy": -0.046}, "volume_above_measured_percent": -6.7, "vCPU_hours": 0.024, "longest_run": "LDA relaxation (14 atoms, 63 k-points, 6 steps): 8 s on 4 vCPUs (AMD EPYC)"}], "GGAs": [{"method": "BLYP", "program": "dft", "values": {"formation energy": -1.779}, "minus_measured": {"formation energy": 0.276}, "volume_above_measured_percent": 6.4, "vCPU_hours": 0.031, "longest_run": "BLYP relaxation (14 atoms, 63 k-points, 9 steps): 14 s on 4 vCPUs (AMD EPYC)"}, {"method": "PBE", "program": "dft", "values": {"formation energy": -1.796}, "minus_measured": {"formation energy": 0.259}, "volume_above_measured_percent": 4.4, "vCPU_hours": 0.027, "longest_run": "PBE relaxation (14 atoms, 63 k-points, 6 steps): 8 s on 4 vCPUs (AMD EPYC)"}, {"method": "PBEsol", "program": "dft", "values": {"formation energy": -1.884}, "minus_measured": {"formation energy": 0.171}, "volume_above_measured_percent": 0.1, "vCPU_hours": 0.024, "longest_run": "PBEsol relaxation (14 atoms, 63 k-points, 5 steps): 7 s on 4 vCPUs (AMD EPYC)"}, {"method": "revPBE", "program": "dft", "values": {"formation energy": -1.672}, "minus_measured": {"formation energy": 0.383}, "volume_above_measured_percent": 10.4, "vCPU_hours": 0.032, "longest_run": "revPBE relaxation (14 atoms, 63 k-points, 9 steps): 13 s on 4 vCPUs (AMD EPYC)"}, {"method": "RPBE", "program": "dft", "values": {"formation energy": -1.666}, "minus_measured": {"formation energy": 0.389}, "volume_above_measured_percent": 11.3, "vCPU_hours": 0.032, "longest_run": "RPBE relaxation (14 atoms, 63 k-points, 9 steps): 14 s on 4 vCPUs (AMD EPYC)"}], "GGAs with dispersion forces": [{"method": "PBE+D3", "program": "dft", "values": {"formation energy": -1.881}, "minus_measured": {"formation energy": 0.174}, "volume_above_measured_percent": -0.4, "vCPU_hours": 0.024, "longest_run": "PBE+D3 relaxation (14 atoms, 63 k-points, 5 steps): 7 s on 4 vCPUs (AMD EPYC)"}, {"method": "revPBE+D3", "program": "dft", "values": {"formation energy": -1.84}, "minus_measured": {"formation energy": 0.215}, "volume_above_measured_percent": 0.3, "vCPU_hours": 0.027, "longest_run": "revPBE+D3 relaxation (14 atoms, 63 k-points, 5 steps): 8 s on 4 vCPUs (AMD EPYC)"}], "meta-GGAs": [{"method": "r²SCAN", "program": "dft", "values": {"formation energy": -1.969, "cohesive energy": 4.32}, "minus_measured": {"formation energy": 0.086, "cohesive energy": 0.06}, "volume_above_measured_percent": -1.5, "vCPU_hours": 0.04, "longest_run": "r²SCAN single point (14 atoms, 63 k-points, spin-polarised): 10 s on 4 vCPUs (AMD EPYC)"}, {"method": "r²SCAN+D3", "program": "dft", "values": {"formation energy": -2.012}, "minus_measured": {"formation energy": 0.043}, "volume_above_measured_percent": -3.6, "vCPU_hours": 0.043, "longest_run": "r²SCAN+D3 relaxation (14 atoms, 63 k-points, 5 steps): 12 s on 4 vCPUs (AMD EPYC)"}, {"method": "r²SCAN+D4", "program": "dft", "values": {"formation energy": -2.0}, "minus_measured": {"formation energy": 0.055}, "volume_above_measured_percent": -2.8, "vCPU_hours": 0.041, "longest_run": "r²SCAN+D4 single point (14 atoms, 63 k-points, spin-polarised): 10 s on 4 vCPUs (AMD EPYC)"}, {"method": "r²SCAN+rVV10", "program": "dft", "values": {"formation energy": -2.009, "cohesive energy": 4.4}, "minus_measured": {"formation energy": 0.046, "cohesive energy": 0.14}, "volume_above_measured_percent": -3.4, "vCPU_hours": 0.14, "longest_run": "r²SCAN+rVV10 relaxation (14 atoms, 63 k-points, 5 steps): 17 s on 16 vCPUs (Intel Xeon)"}], "hybrid functionals": [{"method": "B3LYP", "program": "dft", "values": {"formation energy": -1.901}, "minus_measured": {"formation energy": 0.154}, "volume_above_measured_percent": 2.1, "vCPU_hours": 0.85, "longest_run": "B3LYP relaxation (14 atoms, 3×3×3 k-mesh, 5 steps): 2.8 min on 16 vCPUs (AMD EPYC)"}, {"method": "HSE06", "program": "dft", "values": {"formation energy": -1.882}, "minus_measured": {"formation energy": 0.173}, "volume_above_measured_percent": 0.8, "vCPU_hours": 0.65, "longest_run": "HSE06 relaxation (14 atoms, 3×3×3 k-mesh, 4 steps): 1.9 min on 16 vCPUs (Intel Xeon)"}, {"method": "HSE06+D3", "program": "dft", "values": {"formation energy": -1.974}, "minus_measured": {"formation energy": 0.081}, "volume_above_measured_percent": -4.3, "vCPU_hours": 0.41, "longest_run": "HSE06+D3 relaxation (14 atoms, 3×3×3 k-mesh, 4 steps): 43 s on 16 vCPUs (Intel Xeon)"}, {"method": "HSEsol", "program": "dft", "values": {"formation energy": -1.957}, "minus_measured": {"formation energy": 0.098}, "volume_above_measured_percent": -2.3, "vCPU_hours": 0.64, "longest_run": "HSEsol relaxation (14 atoms, 3×3×3 k-mesh, 5 steps): 1.8 min on 16 vCPUs (Intel Xeon)"}, {"method": "PBE0", "program": "dft", "values": {"formation energy": -1.889}, "minus_measured": {"formation energy": 0.166}, "volume_above_measured_percent": 0.7, "vCPU_hours": 0.59, "longest_run": "PBE0 relaxation (14 atoms, 3×3×3 k-mesh, 4 steps): 95 s on 16 vCPUs (Intel Xeon)"}, {"method": "r²SCAN0", "program": "dft", "values": {"formation energy": -2.004}, "minus_measured": {"formation energy": 0.051}, "volume_above_measured_percent": -3.1, "vCPU_hours": 0.35, "longest_run": "r²SCAN0 relaxation (14 atoms, 3×3×3 k-mesh, 5 steps): 47 s on 16 vCPUs (AMD EPYC)"}, {"method": "r²SCANh", "program": "dft", "values": {"formation energy": -1.983}, "minus_measured": {"formation energy": 0.072}, "volume_above_measured_percent": -2.1, "vCPU_hours": 0.71, "longest_run": "r²SCANh relaxation (14 atoms, 3×3×3 k-mesh, 4 steps): 2.1 min on 16 vCPUs (Intel Xeon)"}]}}